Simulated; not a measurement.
{"formula": "CuGaTe2", "space_group": "I-42d", "property": "sound and Debye temperature", "units": {"longitudinal speed of sound": "km/s", "transverse speed of sound": "km/s", "Debye temperature": "K"}, "notes": ["The starting structure is a calculated one from the Materials Project, with 8 atoms in the primitive cell.", "A method without structure_from relaxed the crystal itself. Its time sums all of its runs on this crystal, with any search of magnetic orders. A method with structure_from starts from that ground state, whose runs its time leaves out, and so does one with relaxed_again_from, which then relaxes the crystal by its own method. Runs on elements and free atoms, which many crystals share, are mostly left out too. Machines differ, so like runs' times can differ severalfold. K-points are counted before symmetry."], "measured": [{"quantity": "longitudinal speed of sound", "value": 3.98, "conditions": "roughly, by ultrasonic pulses", "source": "Shen et al., 2016"}, {"quantity": "transverse speed of sound", "value": 2.12, "conditions": "by ultrasonic pulses", "source": "Shen et al., 2016"}, {"quantity": "Debye temperature", "value": 229, "conditions": "from the speeds of sound", "source": "quoted by Nomura et al., ACS Applied Materials & Interfaces, 2018"}], "calculated": {"hybrid functionals": [{"method": "B3LYP, from the polycrystal's moduli", "program": "dft", "structure_from": "B3LYP", "calculation": "small strains in a hybrid", "notes": ["The DFT code strained the relaxed crystal in B3LYP. Its stresses are corrected for a coarse k-mesh by runs of r²SCAN.", "Those differ slightly, which adds to the error of any difference between the runs, and can by itself fail a check."], "values": {"Debye temperature": 232}, "minus_measured": {"Debye temperature": 3}, "vCPU_hours": 5.9, "longest_run": "r²SCAN relaxation in a fixed cell for the elastic constants (8 atoms, 11×11×11 k-mesh, 5 steps): 6.0 min on 16 vCPUs (Intel Xeon)"}, {"method": "HSE06+D3, from the polycrystal's moduli", "program": "dft", "structure_from": "HSE06+D3", "calculation": "small strains in HSE06", "notes": ["The DFT code strained the relaxed crystal in HSE06+D3. Its stresses are corrected for a coarse k-mesh by runs of r²SCAN+rVV10."], "values": {"Debye temperature": 240}, "minus_measured": {"Debye temperature": 11}, "vCPU_hours": 5.8, "longest_run": "HSE06+D3 relaxation in a fixed cell for the elastic constants (8 atoms, 75 k-points, 3 steps): 6.0 min on 16 vCPUs (AMD EPYC)"}, {"method": "HSE06, from the polycrystal's moduli", "program": "dft", "structure_from": "HSE06", "calculation": "small strains in HSE06", "notes": ["The DFT code strained the relaxed crystal in HSE06. Its stresses are corrected for a coarse k-mesh by runs of r²SCAN."], "values": {"Debye temperature": 236}, "minus_measured": {"Debye temperature": 7}, "vCPU_hours": 8.0, "longest_run": "HSE06 relaxation in a fixed cell for the elastic constants (8 atoms, 75 k-points, 4 steps): 7.3 min on 16 vCPUs (Intel Xeon)"}, {"method": "HSEsol, from the polycrystal's moduli", "program": "dft", "structure_from": "HSEsol", "calculation": "small strains in a hybrid", "notes": ["The DFT code strained the relaxed crystal in HSEsol. Its stresses are corrected for a coarse k-mesh by runs of r²SCAN."], "values": {"Debye temperature": 242}, "minus_measured": {"Debye temperature": 13}, "vCPU_hours": 5.0, "longest_run": "HSEsol relaxation in a fixed cell for the elastic constants (8 atoms, 75 k-points, 3 steps): 5.8 min on 16 vCPUs (Intel Xeon)"}, {"method": "PBE0, from the polycrystal's moduli", "program": "dft", "structure_from": "PBE0", "calculation": "small strains in a hybrid", "notes": ["The DFT code strained the relaxed crystal in PBE0. Its stresses are corrected for a coarse k-mesh by runs of r²SCAN."], "values": {"Debye temperature": 237}, "minus_measured": {"Debye temperature": 8}, "vCPU_hours": 2.7, "longest_run": "PBE0 relaxation in a fixed cell for the elastic constants (8 atoms, 75 k-points, 4 steps): 2.7 min on 16 vCPUs (Intel Xeon)"}, {"method": "r²SCAN0, from the polycrystal's moduli", "program": "dft", "structure_from": "r²SCAN0", "calculation": "small strains in a hybrid", "notes": ["The DFT code strained the relaxed crystal in r²SCAN0. Its stresses are corrected for a coarse k-mesh by runs of r²SCAN."], "values": {"Debye temperature": 244}, "minus_measured": {"Debye temperature": 15}, "vCPU_hours": 1.8, "longest_run": "r²SCAN0 relaxation in a fixed cell for the elastic constants (8 atoms, 75 k-points, 3 steps): 70 s on 16 vCPUs (Intel Xeon)"}, {"method": "r²SCANh, from the polycrystal's moduli", "program": "dft", "structure_from": "r²SCANh", "calculation": "small strains in a hybrid", "notes": ["The DFT code strained the relaxed crystal in r²SCANh. Its stresses are corrected for a coarse k-mesh by runs of r²SCAN."], "values": {"Debye temperature": 243}, "minus_measured": {"Debye temperature": 14}, "vCPU_hours": 1.5, "longest_run": "r²SCANh relaxation in a fixed cell for the elastic constants (8 atoms, 75 k-points, 3 steps): 71 s on 16 vCPUs (Intel Xeon)"}]}}